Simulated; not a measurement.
{"formula": "KOH", "space_group": "P2_1/c", "property": "cell", "units": {"volume": "Å³ per atom", "a": "Å", "b": "Å", "c": "Å", "β": "degrees"}, "notes": ["The measured volume is a single paper's, mostly at room temperature, and other papers' can differ from it by 1 or 2%.", "A calculated cell leaves out zero-point and thermal expansion, unless its method names them.", "The starting structure is a measured one, of the deuterated compound, from the Crystallography Open Database, with 12 atoms in the primitive cell.", "When hot, KOH is cubic, with its OH ions oriented at random. This is an ordered monoclinic form.", "The measured cell has been carried to the calculated one's setting, which needn't be its paper's.", "A method without structure_from relaxed the crystal itself. Its time sums all of its runs on this crystal, with any search of magnetic orders. A method with structure_from starts from that ground state, whose runs its time leaves out, and so does one with relaxed_again_from, which then relaxes the crystal by its own method. Runs on elements and free atoms, which many crystals share, are mostly left out too. Machines differ, so like runs' times can differ severalfold. K-points are counted before symmetry."], "measured": [{"quantity": "volume", "value": 14.04, "conditions": "at an unlisted temperature, of the deuterated compound", "source": "Mach et al., Zeitschrift für anorganische und allgemeine Chemie 553, 187, 1987; COD 1538672"}, {"quantity": "a", "value": 5.903, "conditions": "at an unlisted temperature, of the deuterated compound", "source": "Mach et al., Zeitschrift für anorganische und allgemeine Chemie 553, 187, 1987; COD 1538672"}, {"quantity": "b", "value": 3.942, "conditions": "at an unlisted temperature, of the deuterated compound", "source": "Mach et al., Zeitschrift für anorganische und allgemeine Chemie 553, 187, 1987; COD 1538672"}, {"quantity": "c", "value": 7.922, "conditions": "at an unlisted temperature, of the deuterated compound", "source": "Mach et al., Zeitschrift für anorganische und allgemeine Chemie 553, 187, 1987; COD 1538672"}, {"quantity": "β", "value": 113.95, "conditions": "at an unlisted temperature, of the deuterated compound", "source": "Mach et al., Zeitschrift für anorganische und allgemeine Chemie 553, 187, 1987; COD 1538672"}], "calculated": {"learned potentials": [{"method": "MACE-MPA-0 (a learned potential that was trained on PBE), at its own relaxed structure and not DFT's", "program": "UPET 0.3.1; MACE 0.3.16; ASE 3.30", "calculation": "a look by learned potentials", "values": {"volume": 14.53}, "minus_measured": {"volume": 0.49}, "vCPU_hours": 0.69, "longest_run": "The learned potentials MACE-MPA-0, PET-MAD, PET-OMat and PET-OMATPES, relaxation in each (12 atoms): 59 s on 4 vCPUs (Intel Xeon)", "time_is_shared_with": ["PET-MAD", "PET-OMATPES", "PET-OMat"]}, {"method": "PET-MAD (a learned potential that was trained on r²SCAN), at its own relaxed structure and not DFT's", "program": "UPET 0.3.1; MACE 0.3.16; ASE 3.30", "calculation": "a look by learned potentials", "values": {"volume": 13.63}, "minus_measured": {"volume": -0.41}, "vCPU_hours": 0.69, "longest_run": "The learned potentials MACE-MPA-0, PET-MAD, PET-OMat and PET-OMATPES, relaxation in each (12 atoms): 59 s on 4 vCPUs (Intel Xeon)", "time_is_shared_with": ["PET-OMATPES", "PET-OMat", "MACE-MPA-0"]}, {"method": "PET-OMat (a learned potential that was trained on PBE), at its own relaxed structure and not DFT's", "program": "UPET 0.3.1; MACE 0.3.16; ASE 3.30", "calculation": "a look by learned potentials", "values": {"volume": 14.31}, "minus_measured": {"volume": 0.27}, "vCPU_hours": 0.69, "longest_run": "The learned potentials MACE-MPA-0, PET-MAD, PET-OMat and PET-OMATPES, relaxation in each (12 atoms): 59 s on 4 vCPUs (Intel Xeon)", "time_is_shared_with": ["PET-MAD", "PET-OMATPES", "MACE-MPA-0"]}, {"method": "PET-OMATPES (a learned potential that was trained on r²SCAN), at its own relaxed structure and not DFT's", "program": "UPET 0.3.1; MACE 0.3.16; ASE 3.30", "calculation": "a look by learned potentials", "values": {"volume": 13.49}, "minus_measured": {"volume": -0.55}, "vCPU_hours": 0.69, "longest_run": "The learned potentials MACE-MPA-0, PET-MAD, PET-OMat and PET-OMATPES, relaxation in each (12 atoms): 59 s on 4 vCPUs (Intel Xeon)", "time_is_shared_with": ["PET-MAD", "PET-OMat", "MACE-MPA-0"]}], "the local density approximation": [{"method": "LDA", "program": "our DFT code", "values": {"volume": 12.16, "a": 5.308, "b": 3.85, "c": 7.657, "β": 111.18}, "minus_measured": {"volume": -1.88, "a": -0.595, "b": -0.092, "c": -0.265, "β": -2.77}, "volume_above_measured_percent": -13.4, "vCPU_hours": 0.086, "longest_run": "Our DFT code, LDA relaxation (12 atoms, 60 k-points, 9 steps): 17 s on 4 vCPUs (AMD EPYC)"}], "GGAs": [{"method": "AM05", "program": "VASP 6.6.1", "values": {"volume": 13.72, "a": 5.587, "b": 3.975, "c": 7.948, "β": 111.16}, "minus_measured": {"volume": -0.32, "a": -0.316, "b": 0.033, "c": 0.026, "β": -2.79}, "volume_above_measured_percent": -2.3}, {"method": "BLYP", "program": "our DFT code", "values": {"volume": 15.5, "a": 6.189, "b": 4.049, "c": 8.18, "β": 114.85}, "minus_measured": {"volume": 1.46, "a": 0.286, "b": 0.107, "c": 0.258, "β": 0.9}, "volume_above_measured_percent": 10.4, "vCPU_hours": 0.16, "longest_run": "Our DFT code, BLYP relaxation (12 atoms, 60 k-points, 20 steps): 65 s on 4 vCPUs (Intel Xeon)"}, {"method": "PBE", "program": "VASP 6.6.1", "values": {"volume": 14.41, "a": 5.774, "b": 3.997, "c": 8.022, "β": 110.95}, "minus_measured": {"volume": 0.37, "a": -0.129, "b": 0.055, "c": 0.1, "β": -3.0}, "volume_above_measured_percent": 2.6}, {"method": "PBE", "program": "our DFT code", "values": {"volume": 14.5, "a": 5.881, "b": 4.001, "c": 8.063, "β": 113.46}, "minus_measured": {"volume": 0.46, "a": -0.022, "b": 0.059, "c": 0.141, "β": -0.49}, "volume_above_measured_percent": 3.3, "vCPU_hours": 0.09, "longest_run": "Our DFT code, PBE relaxation (12 atoms, 60 k-points, 18 steps): 30 s on 4 vCPUs (AMD EPYC)"}, {"method": "PBEsol", "program": "our DFT code", "values": {"volume": 13.19, "a": 5.493, "b": 3.938, "c": 7.845, "β": 111.11}, "minus_measured": {"volume": -0.85, "a": -0.41, "b": -0.004, "c": -0.077, "β": -2.84}, "volume_above_measured_percent": -6.0, "vCPU_hours": 0.096, "longest_run": "Our DFT code, PBEsol relaxation (12 atoms, 60 k-points, 7 steps): 23 s on 4 vCPUs (Intel Xeon)"}, {"method": "PBEsol", "program": "VASP 6.6.1", "values": {"volume": 13.16, "a": 5.478, "b": 3.94, "c": 7.844, "β": 111.08}, "minus_measured": {"volume": -0.88, "a": -0.425, "b": -0.002, "c": -0.078, "β": -2.87}, "volume_above_measured_percent": -6.3}, {"method": "revPBE", "program": "our DFT code", "values": {"volume": 21.61}, "minus_measured": {"volume": 7.57}, "volume_above_measured_percent": 53.9, "vCPU_hours": 0.48, "longest_run": "Our DFT code, revPBE relaxation (12 atoms, 60 k-points, 39 steps): 2.1 min on 4 vCPUs (Intel Xeon)", "notes_on_the_results": {"notes": ["Its relaxed structure has space group Cmcm."]}}, {"method": "RPBE", "program": "our DFT code", "values": {"volume": 20.1}, "minus_measured": {"volume": 6.06}, "volume_above_measured_percent": 43.2, "vCPU_hours": 0.36, "longest_run": "Our DFT code, RPBE relaxation (12 atoms, 60 k-points, 34 steps): 1.8 min on 4 vCPUs (Intel Xeon)", "notes_on_the_results": {"notes": ["Its relaxed structure has space group Cmcm."]}}], "GGAs with dispersion forces": [{"method": "BEEF-vdW", "program": "VASP 6.6.1", "values": {"volume": 15.83, "a": 6.307, "b": 4.081, "c": 8.152, "β": 115.11}, "minus_measured": {"volume": 1.79, "a": 0.404, "b": 0.139, "c": 0.23, "β": 1.16}, "volume_above_measured_percent": 12.8}, {"method": "optB86b-vdW", "program": "VASP 6.6.1", "values": {"volume": 13.49, "a": 5.591, "b": 3.947, "c": 7.85, "β": 110.85}, "minus_measured": {"volume": -0.55, "a": -0.312, "b": 0.005, "c": -0.072, "β": -3.1}, "volume_above_measured_percent": -3.9}, {"method": "optB88-vdW", "program": "VASP 6.6.1", "values": {"volume": 13.55, "a": 5.623, "b": 3.938, "c": 7.849, "β": 110.67}, "minus_measured": {"volume": -0.49, "a": -0.28, "b": -0.004, "c": -0.073, "β": -3.28}, "volume_above_measured_percent": -3.5}, {"method": "PBE+D3", "program": "our DFT code", "values": {"volume": 13.56, "a": 5.599, "b": 3.945, "c": 7.89, "β": 110.96}, "minus_measured": {"volume": -0.48, "a": -0.304, "b": 0.003, "c": -0.032, "β": -2.99}, "volume_above_measured_percent": -3.4, "vCPU_hours": 0.086, "longest_run": "Our DFT code, PBE+D3 relaxation (12 atoms, 36 k-points, 8 steps): 19 s on 4 vCPUs (Intel Xeon)"}, {"method": "rev-vdW-DF2", "program": "VASP 6.6.1", "values": {"volume": 13.64, "a": 5.634, "b": 3.943, "c": 7.886, "β": 110.85}, "minus_measured": {"volume": -0.4, "a": -0.269, "b": 0.001, "c": -0.036, "β": -3.1}, "volume_above_measured_percent": -2.8}, {"method": "revPBE+D3", "program": "our DFT code", "values": {"volume": 13.92, "a": 5.667, "b": 3.966, "c": 7.953, "β": 110.82}, "minus_measured": {"volume": -0.12, "a": -0.236, "b": 0.024, "c": 0.031, "β": -3.13}, "volume_above_measured_percent": -0.8, "vCPU_hours": 0.11, "longest_run": "Our DFT code, revPBE+D3 relaxation (12 atoms, 60 k-points, 8 steps): 30 s on 4 vCPUs (Intel Xeon)"}, {"method": "rVV10", "program": "VASP 6.6.1", "values": {"volume": 13.66, "a": 5.645, "b": 3.946, "c": 7.879, "β": 110.91}, "minus_measured": {"volume": -0.38, "a": -0.258, "b": 0.004, "c": -0.043, "β": -3.04}, "volume_above_measured_percent": -2.7}, {"method": "vdW-DF-cx", "program": "VASP 6.6.1", "values": {"volume": 13.52, "a": 5.589, "b": 3.949, "c": 7.87, "β": 110.9}, "minus_measured": {"volume": -0.52, "a": -0.314, "b": 0.007, "c": -0.052, "β": -3.05}, "volume_above_measured_percent": -3.7}, {"method": "vdW-DF2", "program": "VASP 6.6.1", "values": {"volume": 14.88, "a": 6.087, "b": 4.004, "c": 8.066, "β": 114.75}, "minus_measured": {"volume": 0.84, "a": 0.184, "b": 0.062, "c": 0.144, "β": 0.8}, "volume_above_measured_percent": 6.0}, {"method": "vdW-DF3-opt2", "program": "VASP 6.6.1", "values": {"volume": 13.38, "a": 5.571, "b": 3.936, "c": 7.838, "β": 110.92}, "minus_measured": {"volume": -0.66, "a": -0.332, "b": -0.006, "c": -0.084, "β": -3.03}, "volume_above_measured_percent": -4.7}], "meta-GGAs": [{"method": "LAK", "program": "VASP 6.6.1", "values": {"volume": 13.62, "a": 5.664, "b": 3.939, "c": 7.829, "β": 110.71}, "minus_measured": {"volume": -0.42, "a": -0.239, "b": -0.003, "c": -0.093, "β": -3.24}, "volume_above_measured_percent": -3.0}, {"method": "MS2", "program": "VASP 6.6.1", "values": {"volume": 13.8, "a": 5.694, "b": 3.947, "c": 7.875, "β": 110.67}, "minus_measured": {"volume": -0.24, "a": -0.209, "b": 0.005, "c": -0.047, "β": -3.28}, "volume_above_measured_percent": -1.7}, {"method": "revTPSS", "program": "VASP 6.6.1", "values": {"volume": 14.04, "a": 5.695, "b": 3.991, "c": 7.931, "β": 110.84}, "minus_measured": {"volume": 0.0, "a": -0.208, "b": 0.049, "c": 0.009, "β": -3.11}, "volume_above_measured_percent": 0.0}, {"method": "r²SCAN", "program": "our DFT code", "values": {"volume": 13.59, "a": 5.609, "b": 3.967, "c": 7.843, "β": 110.88}, "minus_measured": {"volume": -0.45, "a": -0.294, "b": 0.025, "c": -0.079, "β": -3.07}, "volume_above_measured_percent": -3.2, "vCPU_hours": 0.14, "longest_run": "Our DFT code, r²SCAN relaxation (12 atoms, 60 k-points, 15 steps): 30 s on 4 vCPUs (AMD EPYC)"}, {"method": "r²SCAN", "program": "VASP 6.6.1", "values": {"volume": 13.55, "a": 5.596, "b": 3.965, "c": 7.84, "β": 110.85}, "minus_measured": {"volume": -0.49, "a": -0.307, "b": 0.023, "c": -0.082, "β": -3.1}, "volume_above_measured_percent": -3.5}, {"method": "r²SCAN", "program": "ABINIT 10.8.3", "values": {"volume": 13.64, "a": 5.612, "b": 3.974, "c": 7.856, "β": 110.87}, "minus_measured": {"volume": -0.4, "a": -0.291, "b": 0.032, "c": -0.066, "β": -3.08}, "volume_above_measured_percent": -2.8}, {"method": "r²SCAN+D3", "program": "our DFT code", "values": {"volume": 13.23, "a": 5.54, "b": 3.941, "c": 7.777, "β": 110.83}, "minus_measured": {"volume": -0.81, "a": -0.363, "b": -0.001, "c": -0.145, "β": -3.12}, "volume_above_measured_percent": -5.8, "vCPU_hours": 0.1, "longest_run": "Our DFT code, r²SCAN+D3 relaxation (12 atoms, 60 k-points, 7 steps): 26 s on 4 vCPUs (AMD EPYC)"}, {"method": "r²SCAN+D4", "program": "our DFT code", "values": {"volume": 13.43, "a": 5.582, "b": 3.956, "c": 7.811, "β": 110.84}, "minus_measured": {"volume": -0.61, "a": -0.321, "b": 0.014, "c": -0.111, "β": -3.11}, "volume_above_measured_percent": -4.3, "vCPU_hours": 0.12, "longest_run": "Our DFT code, r²SCAN+D4 relaxation (12 atoms, 60 k-points, 7 steps): 25 s on 4 vCPUs (Intel Xeon)"}, {"method": "r²SCAN+rVV10", "program": "our DFT code", "values": {"volume": 13.23, "a": 5.533, "b": 3.946, "c": 7.776, "β": 110.77}, "minus_measured": {"volume": -0.81, "a": -0.37, "b": 0.004, "c": -0.146, "β": -3.18}, "volume_above_measured_percent": -5.8, "vCPU_hours": 0.22, "longest_run": "Our DFT code, r²SCAN+rVV10 relaxation (12 atoms, 36 k-points, 8 steps): 56 s on 4 vCPUs (AMD EPYC)"}, {"method": "SCAN", "program": "VASP 6.6.1", "values": {"volume": 13.31, "a": 5.552, "b": 3.943, "c": 7.808, "β": 110.95}, "minus_measured": {"volume": -0.73, "a": -0.351, "b": 0.001, "c": -0.114, "β": -3.0}, "volume_above_measured_percent": -5.2}], "hybrid functionals": [{"method": "B3LYP", "program": "our DFT code", "values": {"volume": 14.79, "a": 6.064, "b": 3.99, "c": 8.056, "β": 114.46}, "minus_measured": {"volume": 0.75, "a": 0.161, "b": 0.048, "c": 0.134, "β": 0.51}, "volume_above_measured_percent": 5.3, "vCPU_hours": 1.4, "longest_run": "Our DFT code, B3LYP relaxation (12 atoms, 24 k-points, 21 steps): 3.9 min on 16 vCPUs (AMD EPYC)"}, {"method": "HSE06", "program": "our DFT code", "values": {"volume": 14.17, "a": 5.888, "b": 3.96, "c": 7.98, "β": 113.91}, "minus_measured": {"volume": 0.13, "a": -0.015, "b": 0.018, "c": 0.058, "β": -0.04}, "volume_above_measured_percent": 1.0, "vCPU_hours": 1.1, "longest_run": "Our DFT code, HSE06 relaxation (12 atoms, 24 k-points, 17 steps): 3.0 min on 16 vCPUs (Intel Xeon)"}, {"method": "HSE06", "program": "VASP 6.6.1", "values": {"volume": 14.05, "a": 5.748, "b": 3.956, "c": 7.926, "β": 110.69}, "minus_measured": {"volume": 0.01, "a": -0.155, "b": 0.014, "c": 0.004, "β": -3.26}, "volume_above_measured_percent": 0.1}, {"method": "HSE06+D3", "program": "our DFT code", "values": {"volume": 13.0, "a": 5.513, "b": 3.9, "c": 7.759, "β": 110.79}, "minus_measured": {"volume": -1.04, "a": -0.39, "b": -0.042, "c": -0.163, "β": -3.16}, "volume_above_measured_percent": -7.4, "vCPU_hours": 0.54, "longest_run": "Our DFT code, r²SCAN+rVV10 relaxation (12 atoms, 36 k-points, 8 steps): 56 s on 4 vCPUs (AMD EPYC)"}, {"method": "HSEsol", "program": "our DFT code", "values": {"volume": 13.13, "a": 5.536, "b": 3.909, "c": 7.803, "β": 111.08}, "minus_measured": {"volume": -0.91, "a": -0.367, "b": -0.033, "c": -0.119, "β": -2.87}, "volume_above_measured_percent": -6.5, "vCPU_hours": 0.46, "longest_run": "Our DFT code, HSEsol relaxation (12 atoms, 24 k-points, 6 steps): 47 s on 16 vCPUs (AMD EPYC)"}, {"method": "PBE0", "program": "our DFT code", "values": {"volume": 14.11, "a": 5.863, "b": 3.958, "c": 7.97, "β": 113.73}, "minus_measured": {"volume": 0.07, "a": -0.04, "b": 0.016, "c": 0.048, "β": -0.22}, "volume_above_measured_percent": 0.5, "vCPU_hours": 1.2, "longest_run": "Our DFT code, PBE0 relaxation (12 atoms, 24 k-points, 19 steps): 3.4 min on 16 vCPUs (Intel Xeon)"}, {"method": "r²SCAN0", "program": "our DFT code", "values": {"volume": 13.44, "a": 5.605, "b": 3.947, "c": 7.805, "β": 110.86}, "minus_measured": {"volume": -0.6, "a": -0.298, "b": 0.005, "c": -0.117, "β": -3.09}, "volume_above_measured_percent": -4.2, "vCPU_hours": 0.5, "longest_run": "Our DFT code, r²SCAN0 relaxation (12 atoms, 24 k-points, 6 steps): 60 s on 16 vCPUs (AMD EPYC)"}, {"method": "r²SCANh", "program": "our DFT code", "values": {"volume": 13.52, "a": 5.607, "b": 3.958, "c": 7.827, "β": 110.89}, "minus_measured": {"volume": -0.52, "a": -0.296, "b": 0.016, "c": -0.095, "β": -3.06}, "volume_above_measured_percent": -3.7, "vCPU_hours": 0.45, "longest_run": "Our DFT code, r²SCANh relaxation (12 atoms, 24 k-points, 5 steps): 50 s on 16 vCPUs (Intel Xeon)"}]}, "without_a_value": [{"methods": ["r²SCAN-L in VASP"], "why": "Our set-up doesn't run it."}, {"methods": ["OFR2 in VASP"], "why": "Our set-up doesn't run it."}]}